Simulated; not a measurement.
{"formula": "InP", "space_group": "F-43m", "property": "thermal expansion", "units": {"linear thermal expansion": "10⁻⁶/K"}, "notes": ["The starting structure is a measured one from the Crystallography Open Database, with 2 atoms in the primitive cell.", "A method without structure_from relaxed the crystal itself. Its time sums all of its runs on this crystal, with any search of magnetic orders. A method with structure_from starts from that ground state, whose runs its time leaves out, and so does one with relaxed_again_from, which then relaxes the crystal by its own method. Runs on elements and free atoms, which many crystals share, are mostly left out too. Machines differ, so like runs' times can differ severalfold. K-points are counted before symmetry."], "notes_on_several_methods": [{"methods": "all", "note": "This first-order formula was chosen here over the full quasi-harmonic one because it matched measured expansions better, and this crystal may have been among those compared."}], "measured": [{"quantity": "linear thermal expansion", "value": 4.56, "conditions": "at 300 K", "source": "quoted by Adachi, Properties of Semiconductor Alloys, 2009"}], "calculated": {"learned potentials": [{"method": "PET-MAD, quasi-harmonic to first order, on a structure that the potential relaxed and DFT didn't, at 300 K", "program": "the learned potential PET-MAD", "relaxed_again_from": "r²SCAN+rVV10", "calculation": "quasi-harmonic phonons in a learned potential", "values": {"linear thermal expansion": 4.66}, "minus_measured": {"linear thermal expansion": 0.1}, "vCPU_hours": 0.054, "longest_run": "The learned potential PET-MAD, relaxation, and quasi-harmonic phonons in supercells (2-atom unit cell): 35 s on 4 vCPUs (AMD EPYC)"}, {"method": "PET-OMAD, quasi-harmonic to first order, on a structure that the potential relaxed and DFT didn't, at 300 K", "program": "the learned potential PET-OMAD", "relaxed_again_from": "r²SCAN+rVV10", "calculation": "quasi-harmonic phonons in a learned potential", "values": {"linear thermal expansion": 3.74}, "minus_measured": {"linear thermal expansion": -0.82}, "vCPU_hours": 0.041, "longest_run": "The learned potential PET-OMAD, relaxation, and quasi-harmonic phonons in supercells (2-atom unit cell): 27 s on 4 vCPUs (AMD EPYC)"}, {"method": "PET-OMat, quasi-harmonic to first order, on a structure that the potential relaxed and DFT didn't, at 300 K", "program": "the learned potential PET-OMat", "relaxed_again_from": "r²SCAN+rVV10", "calculation": "quasi-harmonic phonons in a learned potential", "values": {"linear thermal expansion": 4.54}, "minus_measured": {"linear thermal expansion": -0.02}, "vCPU_hours": 0.041, "longest_run": "The learned potential PET-OMat, relaxation, and quasi-harmonic phonons in supercells (2-atom unit cell): 25 s on 4 vCPUs (AMD EPYC)"}], "GGAs": [{"method": "PBEsol, quasi-harmonic to first order, at 300 K, on the crystal relaxed again in that", "program": "The DFT code; the learned potential PET-OMAD; the learned potential PET-MAD; the learned potential PET-OMat", "relaxed_again_from": "r²SCAN+rVV10", "calculation": "quasi-harmonic phonons", "notes": ["Learned potentials only chose its wavevectors and screened its stability."], "values": {"linear thermal expansion": 4.55}, "minus_measured": {"linear thermal expansion": -0.01}, "vCPU_hours": 2.1, "longest_run": "PBEsol single point (12 atoms, 200 k-points, 538 eV cutoff): 24 s on 16 vCPUs (Intel Xeon)"}], "meta-GGAs": [{"method": "r²SCAN+rVV10, quasi-harmonic to first order, at 300 K", "program": "The DFT code; the learned potential PET-OMAD; the learned potential PET-MAD; the learned potential PET-OMat", "structure_from": "r²SCAN+rVV10", "calculation": "quasi-harmonic phonons", "notes": ["Learned potentials only chose its wavevectors and screened its stability."], "values": {"linear thermal expansion": 4.3}, "minus_measured": {"linear thermal expansion": -0.26}, "vCPU_hours": 7.9, "longest_run": "r²SCAN+rVV10 single point (12 atoms, 96 k-points): 2.1 min on 16 vCPUs (Intel Xeon)"}]}}